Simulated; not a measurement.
{"formula": "Li2SO4·H2O", "space_group": "P2_1", "property": "formation and cohesive energy", "units": {"formation energy": "eV per atom", "cohesive energy": "eV per atom"}, "notes": ["A measured enthalpy of formation is usually for about 298 K, and from the elements in their standard states. It includes zero-point motion and the heat that the compound and its elements take up from 0 K, which a calculated formation energy leaves out.", "The measured volume is a single paper's, mostly at room temperature, and other papers' can differ from it by 1 or 2%.", "The starting structure is a measured one from the Crystallography Open Database, with 20 atoms in the primitive cell.", "A method without structure_from relaxed the crystal itself. Its time sums all of its runs on this crystal, with any search of magnetic orders. A method with structure_from starts from that ground state, whose runs its time leaves out, and so does one with relaxed_again_from, which then relaxes the crystal by its own method. Runs on elements and free atoms, which many crystals share, are mostly left out too. Machines differ, so like runs' times can differ severalfold. K-points are counted before symmetry."], "measured": [{"quantity": "enthalpy of formation", "value": -1.799, "conditions": "at 298 K, from a table of recommended values, taken here to be of the form with space group P2_1", "source": "assessed by Wagman et al., NBS Technical Note 270-8, 1981"}, {"quantity": "cohesive energy", "value": 4.16, "conditions": "as an enthalpy, which we made from the first enthalpy of formation above and the elements' measured enthalpies of atomisation at 298 K", "source": "for the elements, Cox et al., CODATA Key Values for Thermodynamics, 1989", "remark": "Vibrations, and the free atoms' spin–orbit coupling, usually put such a value below the cohesive energy that is calculated without them, most of all with light or with heavy elements."}], "calculated": {"the local density approximation": [{"method": "LDA", "program": "our DFT code", "notes": ["Its PAW files were made for PBE, and in tests two programs' LDA formation energies typically differed by 0.01 eV per atom, and by 0.02 in oxides."], "values": {"formation energy": -1.93}, "minus_measured": {"formation energy": -0.131}, "volume_above_measured_percent": -7.5, "vCPU_hours": 0.1, "longest_run": "Our DFT code, LDA relaxation (20 atoms, 48 k-points, 10 steps): 36 s on 4 vCPUs (AMD EPYC)"}], "GGAs": [{"method": "BLYP", "program": "our DFT code", "values": {"formation energy": -1.622}, "minus_measured": {"formation energy": 0.177}, "volume_above_measured_percent": 7.0, "vCPU_hours": 0.14, "longest_run": "Our DFT code, BLYP relaxation (20 atoms, 48 k-points, 12 steps): 51 s on 4 vCPUs (AMD EPYC)"}, {"method": "PBE", "program": "VASP 6.6.1", "values": {"formation energy": -1.638}, "minus_measured": {"formation energy": 0.161}, "volume_above_measured_percent": 4.7}, {"method": "PBE", "program": "our DFT code", "values": {"formation energy": -1.638}, "minus_measured": {"formation energy": 0.161}, "volume_above_measured_percent": 4.7, "vCPU_hours": 0.093, "longest_run": "Our DFT code, PBE relaxation (20 atoms, 48 k-points, 8 steps): 14 s on 4 vCPUs (AMD EPYC)"}, {"method": "PBEsol", "program": "our DFT code", "values": {"formation energy": -1.719}, "minus_measured": {"formation energy": 0.08}, "volume_above_measured_percent": 0.0, "vCPU_hours": 0.076, "longest_run": "Our DFT code, PBEsol relaxation (20 atoms, 48 k-points, 7 steps): 14 s on 4 vCPUs (AMD EPYC)"}, {"method": "PBEsol", "program": "VASP 6.6.1", "values": {"formation energy": -1.717}, "minus_measured": {"formation energy": 0.082}, "volume_above_measured_percent": 0.0}, {"method": "revPBE", "program": "our DFT code", "values": {"formation energy": -1.517}, "minus_measured": {"formation energy": 0.282}, "volume_above_measured_percent": 10.9, "vCPU_hours": 0.11, "longest_run": "Our DFT code, revPBE relaxation (20 atoms, 48 k-points, 12 steps): 47 s on 4 vCPUs (AMD EPYC)"}, {"method": "RPBE", "program": "our DFT code", "values": {"formation energy": -1.515}, "minus_measured": {"formation energy": 0.284}, "volume_above_measured_percent": 11.9, "vCPU_hours": 0.14, "longest_run": "Our DFT code, RPBE relaxation (20 atoms, 48 k-points, 12 steps): 51 s on 4 vCPUs (AMD EPYC)"}], "GGAs with dispersion forces": [{"method": "BEEF-vdW", "program": "VASP 6.6.1", "values": {"formation energy": -1.633}, "minus_measured": {"formation energy": 0.166}, "volume_above_measured_percent": 5.3}, {"method": "optB86b-vdW", "program": "VASP 6.6.1", "values": {"formation energy": -1.709}, "minus_measured": {"formation energy": 0.09}, "volume_above_measured_percent": -0.6}, {"method": "optB88-vdW", "program": "VASP 6.6.1", "values": {"formation energy": -1.732}, "minus_measured": {"formation energy": 0.067}, "volume_above_measured_percent": -0.8}, {"method": "PBE+D3", "program": "our DFT code", "values": {"formation energy": -1.69}, "minus_measured": {"formation energy": 0.109}, "volume_above_measured_percent": -1.3, "vCPU_hours": 0.11, "longest_run": "Our DFT code, PBE+D3 relaxation (20 atoms, 48 k-points, 12 steps): 44 s on 4 vCPUs (AMD EPYC)"}, {"method": "rev-vdW-DF2", "program": "VASP 6.6.1", "values": {"formation energy": -1.703}, "minus_measured": {"formation energy": 0.096}, "volume_above_measured_percent": 0.0}, {"method": "revPBE+D3", "program": "our DFT code", "values": {"formation energy": -1.617}, "minus_measured": {"formation energy": 0.182}, "volume_above_measured_percent": -3.5, "vCPU_hours": 0.22, "longest_run": "Our DFT code, revPBE+D3 relaxation (20 atoms, 48 k-points, 16 steps): 2.5 min on 4 vCPUs (AMD EPYC)"}, {"method": "rVV10", "program": "VASP 6.6.1", "values": {"formation energy": -1.704}, "minus_measured": {"formation energy": 0.095}, "volume_above_measured_percent": -0.9}, {"method": "vdW-DF-cx", "program": "VASP 6.6.1", "values": {"formation energy": -1.677}, "minus_measured": {"formation energy": 0.122}, "volume_above_measured_percent": 1.7}, {"method": "vdW-DF2", "program": "VASP 6.6.1", "values": {"formation energy": -1.69}, "minus_measured": {"formation energy": 0.109}, "volume_above_measured_percent": 3.2}, {"method": "vdW-DF3-opt2", "program": "VASP 6.6.1", "values": {"formation energy": -1.731}, "minus_measured": {"formation energy": 0.068}, "volume_above_measured_percent": -1.3}], "meta-GGAs": [{"method": "LAK", "program": "VASP 6.6.1", "values": {"formation energy": -1.769}, "minus_measured": {"formation energy": 0.03}, "volume_above_measured_percent": -2.7}, {"method": "MS2", "program": "VASP 6.6.1", "values": {"formation energy": -1.659}, "minus_measured": {"formation energy": 0.14}, "volume_above_measured_percent": -0.6}, {"method": "r²SCAN", "program": "our DFT code", "values": {"formation energy": -1.746, "cohesive energy": 4.24}, "minus_measured": {"formation energy": 0.053, "cohesive energy": 0.08}, "volume_above_measured_percent": -1.0, "vCPU_hours": 0.14, "longest_run": "Our DFT code, r²SCAN single point with band energies (20 atoms, 48 k-points, bands at 112 k-points): 15 s on 16 vCPUs (Intel Xeon)"}, {"method": "r²SCAN", "program": "VASP 6.6.1", "values": {"formation energy": -1.746, "cohesive energy": 4.22}, "minus_measured": {"formation energy": 0.053, "cohesive energy": 0.06}, "volume_above_measured_percent": -0.9}, {"method": "r²SCAN", "program": "ABINIT 10.8.3", "notes": ["With this program's PAW files, the formation energies of some oxides, nitrides and fluorides lay 0.04 to 0.07 eV per atom from another program's in tests."], "values": {"formation energy": -1.727}, "minus_measured": {"formation energy": 0.072}, "volume_above_measured_percent": -0.7}, {"method": "r²SCAN+D3", "program": "our DFT code", "values": {"formation energy": -1.774}, "minus_measured": {"formation energy": 0.025}, "volume_above_measured_percent": -4.3, "vCPU_hours": 0.29, "longest_run": "Our DFT code, r²SCAN+D3 relaxation (20 atoms, 48 k-points, 12 steps): 32 s on 16 vCPUs (AMD EPYC)"}, {"method": "r²SCAN+D4", "program": "our DFT code", "values": {"formation energy": -1.773}, "minus_measured": {"formation energy": 0.026}, "volume_above_measured_percent": -3.1, "vCPU_hours": 0.25, "longest_run": "Our DFT code, r²SCAN+D4 single point (20 atoms, 48 k-points, spin-polarised): 63 s on 4 vCPUs (AMD EPYC)"}, {"method": "r²SCAN+rVV10", "program": "our DFT code", "values": {"formation energy": -1.777, "cohesive energy": 4.3}, "minus_measured": {"formation energy": 0.022, "cohesive energy": 0.14}, "volume_above_measured_percent": -4.2, "vCPU_hours": 0.16, "longest_run": "Our DFT code, r²SCAN+rVV10 single point with band energies (20 atoms, 48 k-points, bands at 120 k-points): 11 s on 16 vCPUs (Intel Xeon)"}, {"method": "SCAN", "program": "VASP 6.6.1", "values": {"formation energy": -1.779}, "minus_measured": {"formation energy": 0.02}, "volume_above_measured_percent": -2.1}], "hybrid functionals": [{"method": "B3LYP", "program": "our DFT code", "values": {"formation energy": -1.725}, "minus_measured": {"formation energy": 0.074}, "volume_above_measured_percent": 2.9, "vCPU_hours": 0.99, "longest_run": "Our DFT code, B3LYP relaxation (20 atoms, 18 k-points, 8 steps): 2.5 min on 16 vCPUs (AMD EPYC)"}, {"method": "HSE06", "program": "our DFT code", "values": {"formation energy": -1.711}, "minus_measured": {"formation energy": 0.088}, "volume_above_measured_percent": 1.4, "vCPU_hours": 0.3, "longest_run": "Our DFT code, HSE06 relaxation (20 atoms, 18 k-points, 6 steps): 20 s on 16 vCPUs (AMD EPYC)"}, {"method": "HSE06", "program": "VASP 6.6.1", "values": {"formation energy": -1.714}, "minus_measured": {"formation energy": 0.085}, "volume_above_measured_percent": 1.4}, {"method": "HSE06+D3", "program": "our DFT code", "values": {"formation energy": -1.757}, "minus_measured": {"formation energy": 0.042}, "volume_above_measured_percent": -4.2, "vCPU_hours": 1.3, "longest_run": "Our DFT code, HSE06+D3 relaxation (20 atoms, 18 k-points, 11 steps): 2.7 min on 16 vCPUs (AMD EPYC)"}, {"method": "HSEsol", "program": "our DFT code", "values": {"formation energy": -1.778}, "minus_measured": {"formation energy": 0.021}, "volume_above_measured_percent": -2.1, "vCPU_hours": 1.0, "longest_run": "Our DFT code, HSEsol relaxation (20 atoms, 18 k-points, 9 steps): 2.5 min on 16 vCPUs (AMD EPYC)"}, {"method": "PBE0", "program": "our DFT code", "values": {"formation energy": -1.715}, "minus_measured": {"formation energy": 0.084}, "volume_above_measured_percent": 1.3, "vCPU_hours": 0.38, "longest_run": "Our DFT code, PBE0 relaxation (20 atoms, 18 k-points, 6 steps): 30 s on 16 vCPUs (Intel Xeon)"}, {"method": "r²SCAN0", "program": "our DFT code", "values": {"formation energy": -1.787}, "minus_measured": {"formation energy": 0.012}, "volume_above_measured_percent": -2.6, "vCPU_hours": 0.85, "longest_run": "Our DFT code, r²SCAN0 relaxation (20 atoms, 18 k-points, 6 steps): 1.8 min on 16 vCPUs (AMD EPYC)"}, {"method": "r²SCANh", "program": "our DFT code", "values": {"formation energy": -1.763}, "minus_measured": {"formation energy": 0.036}, "volume_above_measured_percent": -1.6, "vCPU_hours": 0.77, "longest_run": "Our DFT code, r²SCANh relaxation (20 atoms, 18 k-points, 4 steps): 94 s on 16 vCPUs (AMD EPYC)"}]}, "without_a_value": [{"methods": ["AM05 in VASP"], "why": "It ran, and gave no value of this that we count. Its report says: Elemental S couldn't be calculated in AM05, so there is no formation energy."}, {"methods": ["revTPSS in VASP"], "why": "Our set-up doesn't run it."}, {"methods": ["r²SCAN-L in VASP"], "why": "Our set-up doesn't run it."}, {"methods": ["OFR2 in VASP"], "why": "Our set-up doesn't run it."}]}